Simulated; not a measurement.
{"formula": "PbHfO3", "space_group": "Pbam", "property": "permittivity and refractive index", "units": {}, "notes": ["A static permittivity can change greatly with temperature where a phonon is soft.", "The starting structure is a measured one from the Crystallography Open Database, with 40 atoms in the primitive cell.", "A method without structure_from relaxed the crystal itself. Its time sums all of its runs on this crystal, with any search of magnetic orders. A method with structure_from starts from that ground state, whose runs its time leaves out, and so does one with relaxed_again_from, which then relaxes the crystal by its own method. Runs on elements and free atoms, which many crystals share, are mostly left out too. Machines differ, so like runs' times can differ severalfold. K-points are counted before symmetry."], "notes_on_several_methods": [{"methods": ["B3LYP", "HSE06", "HSE06+D3", "HSEsol", "PBE0", "r²SCAN0", "r²SCANh"], "note": "The force constants come from a coarser k-mesh than usual, and are corrected by the change that r²SCAN shows between the two."}], "caution": "Some of these results are doubtful; see the notes after them.", "measured": [{"quantity": "static permittivity", "value": 120, "conditions": "at room temperature, by dielectric measurements, on a polycrystal", "source": "Wilcox, 1962"}], "calculated": {"the local density approximation": [{"method": "LDA", "program": "our DFT code", "structure_from": "LDA", "calculation": "the dielectric response", "values": {"static permittivity": 82.2}, "details": {"static permittivity": "a mean over directions, with 54.7 along a, 108 along b and 83.6 along c of the calculated Pbam cell"}, "minus_measured": {"static permittivity": -37.8}, "vCPU_hours": 9.1, "longest_run": "Our DFT code, LDA DFPT Γ-point phonons, permittivity and Born charges with their ground state (40 atoms, 36 k-points, 192-point k-mesh for the field's response in a reduced basis): 34 min on 16 vCPUs (AMD EPYC)"}], "GGAs": [{"method": "BLYP", "program": "our DFT code", "structure_from": "BLYP", "calculation": "the dielectric response", "values": {"static permittivity": 123}, "details": {"static permittivity": "a mean over directions, with 50.6 along a, 184 along b and 134 along c of the calculated Pbam cell"}, "minus_measured": {"static permittivity": 3}, "vCPU_hours": 13, "longest_run": "Our DFT code, BLYP DFPT Γ-point phonons, permittivity and Born charges with their ground state (40 atoms, 36 k-points, 144-point k-mesh for the field's response in a reduced basis): 50 min on 16 vCPUs (AMD EPYC)"}, {"method": "PBE", "program": "our DFT code", "structure_from": "PBE", "calculation": "the dielectric response", "values": {"static permittivity": 106}, "details": {"static permittivity": "a mean over directions, with 52.5 along a, 151 along b and 113 along c of the calculated Pbam cell"}, "minus_measured": {"static permittivity": -14}, "vCPU_hours": 26, "longest_run": "Our DFT code, PBE DFPT Γ-point phonons, permittivity and Born charges with their ground state (40 atoms, 36 k-points, 192-point k-mesh for the field's response in a reduced basis): 98 min on 16 vCPUs (Intel Xeon)"}, {"method": "PBEsol", "program": "our DFT code", "structure_from": "PBEsol", "calculation": "the dielectric response", "values": {"static permittivity": 88.9}, "details": {"static permittivity": "a mean over directions, with 52.8 along a, 120 along b and 93.7 along c of the calculated Pbam cell"}, "minus_measured": {"static permittivity": -31.1}, "vCPU_hours": 15, "longest_run": "Our DFT code, PBEsol DFPT Γ-point phonons, permittivity and Born charges with their ground state (40 atoms, 36 k-points, 192-point k-mesh for the field's response in a reduced basis): 55 min on 16 vCPUs (AMD EPYC)"}, {"method": "revPBE", "program": "our DFT code", "structure_from": "revPBE", "calculation": "the dielectric response", "values": {"static permittivity": 126}, "details": {"static permittivity": "a mean over directions, with 48.7 along a, 184 along b and 145 along c of the calculated Pbam cell"}, "minus_measured": {"static permittivity": 6}, "vCPU_hours": 15, "longest_run": "Our DFT code, revPBE DFPT Γ-point phonons, permittivity and Born charges with their ground state (40 atoms, 36 k-points, 192-point k-mesh for the field's response in a reduced basis): 54 min on 16 vCPUs (AMD EPYC)"}, {"method": "RPBE", "program": "our DFT code", "structure_from": "RPBE", "calculation": "the dielectric response", "values": {"static permittivity": 139}, "details": {"static permittivity": "a mean over directions, with 47.9 along a, 201 along b and 168 along c of the calculated Pbam cell"}, "minus_measured": {"static permittivity": 19}, "vCPU_hours": 13, "longest_run": "Our DFT code, RPBE DFPT Γ-point phonons, permittivity and Born charges with their ground state (40 atoms, 36 k-points, 144-point k-mesh for the field's response in a reduced basis): 50 min on 16 vCPUs (AMD EPYC)"}], "GGAs with dispersion forces": [{"method": "PBE+D3", "program": "our DFT code", "structure_from": "PBE+D3", "calculation": "the dielectric response", "values": {"static permittivity": 91.9}, "details": {"static permittivity": "a mean over directions, with 68 along a, 120 along b and 87.6 along c of the calculated Pbam cell"}, "minus_measured": {"static permittivity": -28.1}, "vCPU_hours": 12, "longest_run": "Our DFT code, PBE+D3 DFPT Γ-point phonons, permittivity and Born charges with their ground state (40 atoms, 36 k-points, 192-point k-mesh for the field's response in a reduced basis): 45 min on 16 vCPUs (AMD EPYC)"}, {"method": "revPBE+D3", "program": "our DFT code", "structure_from": "revPBE+D3", "calculation": "the dielectric response", "caution": "Some of these results are doubtful; see the notes after them.", "values": {"static permittivity": 92.9}, "details": {"static permittivity": "a mean over directions, with 81.5 along a, 115 along b and 81.9 along c of the calculated Pbam cell"}, "minus_measured": {"static permittivity": -27.1}, "vCPU_hours": 13, "longest_run": "Our DFT code, revPBE+D3 DFPT Γ-point phonons, permittivity and Born charges with their ground state (40 atoms, 36 k-points, 192-point k-mesh for the field's response in a reduced basis): 49 min on 16 vCPUs (AMD EPYC)", "notes_on_the_results": {"notes": ["The lowest frequency is too near zero to tell whether the crystal would distort, since for such a vibration a real one under 20 cm⁻¹ can't be told from an imaginary one."]}}], "meta-GGAs": [{"method": "r²SCAN", "program": "VASP 6.6.1", "structure_from": "r²SCAN", "calculation": "the dielectric response", "notes": ["VASP calculated the response to a field from finite fields, and the vibrations at Γ from displacements in r²SCAN, for the crystal as our DFT code relaxed it."], "values": {"static permittivity": 82.6}, "details": {"static permittivity": "a mean over directions, with 43.1 along a, 117 along b and 87.8 along c of the calculated Pbam cell"}, "minus_measured": {"static permittivity": -37.4}}, {"method": "r²SCAN", "program": "our DFT code", "structure_from": "r²SCAN", "calculation": "the dielectric response", "values": {"static permittivity": 96.5}, "details": {"static permittivity": "a mean over directions, with 46.9 along a, 141 along b and 102 along c of the calculated Pbam cell"}, "minus_measured": {"static permittivity": -23.5}, "vCPU_hours": 21, "longest_run": "Our DFT code, r²SCAN DFPT Γ-point phonons, permittivity and Born charges with their ground state (40 atoms, 16 k-points, 256-point k-mesh for the field's response in a reduced basis): 79 min on 16 vCPUs (Intel Xeon)"}, {"method": "r²SCAN+D3", "program": "our DFT code", "structure_from": "r²SCAN+D3", "calculation": "the dielectric response", "values": {"static permittivity": 88.0}, "details": {"static permittivity": "a mean over directions, with 50.2 along a, 125 along b and 88.9 along c of the calculated Pbam cell"}, "minus_measured": {"static permittivity": -32.0}, "vCPU_hours": 19, "longest_run": "Our DFT code, r²SCAN+D3 DFPT Γ-point phonons, permittivity and Born charges with their ground state (40 atoms, 16 k-points, 256-point k-mesh for the field's response in a reduced basis): 71 min on 16 vCPUs (Intel Xeon)"}, {"method": "r²SCAN+D4", "program": "our DFT code", "structure_from": "r²SCAN+D4", "calculation": "the dielectric response", "values": {"static permittivity": 93.8}, "details": {"static permittivity": "a mean over directions, with 50.2 along a, 135 along b and 96.4 along c of the calculated Pbam cell"}, "minus_measured": {"static permittivity": -26.2}, "vCPU_hours": 5.6, "longest_run": "Our DFT code, r²SCAN DFPT permittivity and Born charges with their ground state (40 atoms, 16 k-points, 256-point k-mesh for the field's response in a reduced basis): 15 min on 16 vCPUs (AMD EPYC)"}, {"method": "r²SCAN+rVV10", "program": "our DFT code", "structure_from": "r²SCAN+rVV10", "calculation": "the dielectric response", "values": {"static permittivity": 86.0}, "details": {"static permittivity": "a mean over directions, with 52.3 along a, 120 along b and 85.9 along c of the calculated Pbam cell"}, "minus_measured": {"static permittivity": -34.0}, "vCPU_hours": 9.5, "longest_run": "Our DFT code, r²SCAN DFPT permittivity and Born charges with their ground state (40 atoms, 16 k-points, 256-point k-mesh for the field's response in a reduced basis): 22 min on 16 vCPUs (Intel Xeon)"}], "hybrid functionals": [{"method": "B3LYP", "program": "our DFT code", "structure_from": "B3LYP", "calculation": "the dielectric response", "caution": "Some of these results are doubtful; see the notes after them.", "values": {"static permittivity": 112}, "details": {"static permittivity": "a mean over directions, with 42.5 along a, 164 along b and 128 along c of the calculated Pbam cell"}, "minus_measured": {"static permittivity": -8}, "vCPU_hours": 55, "longest_run": "Our DFT code, B3LYP DFPT Γ-point phonons with their ground state (40 atoms, 8 k-points): 67 min on 32 vCPUs (AMD EPYC)"}, {"method": "HSE06", "program": "our DFT code", "structure_from": "HSE06", "calculation": "the dielectric response", "caution": "Some of these results are doubtful; see the notes after them.", "values": {"static permittivity": 100}, "details": {"static permittivity": "a mean over directions, with 41 along a, 143 along b and 117 along c of the calculated Pbam cell"}, "minus_measured": {"static permittivity": -20}, "vCPU_hours": 119, "longest_run": "Our DFT code, HSE06 DFPT Γ-point phonons with their ground state (40 atoms, 8 k-points): 2.8 h on 32 vCPUs (Intel Xeon)"}, {"method": "HSE06+D3", "program": "our DFT code", "structure_from": "HSE06+D3", "calculation": "the dielectric response", "caution": "Some of these results are doubtful; see the notes after them.", "values": {"static permittivity": 80.0}, "details": {"static permittivity": "a mean over directions, with 50.4 along a, 109 along b and 80.7 along c of the calculated Pbam cell"}, "minus_measured": {"static permittivity": -40.0}, "vCPU_hours": 90, "longest_run": "Our DFT code, HSE06+D3 DFPT Γ-point phonons with their ground state (40 atoms, 8 k-points): 2.2 h on 32 vCPUs (Intel Xeon)"}, {"method": "HSEsol", "program": "our DFT code", "structure_from": "HSEsol", "calculation": "the dielectric response", "caution": "Some of these results are doubtful; see the notes after them.", "values": {"static permittivity": 87.6}, "details": {"static permittivity": "a mean over directions, with 43.3 along a, 124 along b and 95.6 along c of the calculated Pbam cell"}, "minus_measured": {"static permittivity": -32.4}, "vCPU_hours": 60, "longest_run": "Our DFT code, HSEsol DFPT Γ-point phonons with their ground state (40 atoms, 8 k-points): 74 min on 32 vCPUs (AMD EPYC)"}, {"method": "PBE0", "program": "our DFT code", "structure_from": "PBE0", "calculation": "the dielectric response", "caution": "Some of these results are doubtful; see the notes after them.", "values": {"static permittivity": 98.6}, "details": {"static permittivity": "a mean over directions, with 41.4 along a, 141 along b and 113 along c of the calculated Pbam cell"}, "minus_measured": {"static permittivity": -21.4}, "vCPU_hours": 72, "longest_run": "Our DFT code, PBE0 DFPT Γ-point phonons with their ground state (40 atoms, 8 k-points): 88 min on 32 vCPUs (Intel Xeon)"}, {"method": "r²SCAN0", "program": "our DFT code", "structure_from": "r²SCAN0", "calculation": "the dielectric response", "caution": "Some of these results are doubtful; see the notes after them.", "values": {"static permittivity": 94.3}, "details": {"static permittivity": "a mean over directions, with 39.2 along a, 137 along b and 107 along c of the calculated Pbam cell"}, "minus_measured": {"static permittivity": -25.7}, "vCPU_hours": 92, "longest_run": "Our DFT code, r²SCAN0 DFPT Γ-point phonons with their ground state (40 atoms, 8 k-points): 2.2 h on 32 vCPUs (Intel Xeon)"}, {"method": "r²SCANh", "program": "our DFT code", "structure_from": "r²SCANh", "calculation": "the dielectric response", "caution": "Some of these results are doubtful; see the notes after them.", "values": {"static permittivity": 93.8}, "details": {"static permittivity": "a mean over directions, with 42.8 along a, 137 along b and 102 along c of the calculated Pbam cell"}, "minus_measured": {"static permittivity": -26.2}, "vCPU_hours": 61, "longest_run": "Our DFT code, r²SCANh DFPT Γ-point phonons with their ground state (40 atoms, 8 k-points): 81 min on 32 vCPUs (Intel Xeon)"}]}, "notes_on_the_results": {"notes_on_several_methods": [{"methods": ["B3LYP", "HSE06", "HSE06+D3", "HSEsol", "PBE0", "r²SCAN0", "r²SCANh"], "note": "The field's k-mesh was a little too coarse. So the response is corrected by two thirds of the change that r²SCAN shows from that mesh to a converged one, since HSE06's electronic permittivity changed by about that share in our tests."}]}}